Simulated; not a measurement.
{"formula": "RuP2", "space_group": "Pnnm", "property": "cell", "units": {"volume": "Å³ per atom", "a": "Å", "b": "Å", "c": "Å"}, "notes": ["The measured volume is a single paper's, mostly at room temperature, and other papers' can differ from it by 1 or 2%.", "A calculated cell leaves out zero-point and thermal expansion, unless its method names them.", "The starting structure is a measured one from the Crystallography Open Database, with 6 atoms in the primitive cell.", "A method without structure_from relaxed the crystal itself. Its time sums all of its runs on this crystal, with any search of magnetic orders. A method with structure_from starts from that ground state, whose runs its time leaves out, and so does one with relaxed_again_from, which then relaxes the crystal by its own method. Runs on elements and free atoms, which many crystals share, are mostly left out too. Machines differ, so like runs' times can differ severalfold. K-points are counted before symmetry."], "measured": [{"quantity": "volume", "value": 14.43, "conditions": "at an unlisted temperature", "source": "Acta Chemica Scandinavica A 31, 253, 1977; COD 9009913"}, {"quantity": "a", "value": 5.117, "conditions": "at an unlisted temperature", "source": "Acta Chemica Scandinavica A 31, 253, 1977; COD 9009913"}, {"quantity": "b", "value": 5.892, "conditions": "at an unlisted temperature", "source": "Acta Chemica Scandinavica A 31, 253, 1977; COD 9009913"}, {"quantity": "c", "value": 2.871, "conditions": "at an unlisted temperature", "source": "Acta Chemica Scandinavica A 31, 253, 1977; COD 9009913"}], "calculated": {"the local density approximation": [{"method": "LDA", "program": "our DFT code", "values": {"volume": 14.08, "a": 5.077, "b": 5.839, "c": 2.85}, "minus_measured": {"volume": -0.35, "a": -0.04, "b": -0.053, "c": -0.021}, "volume_above_measured_percent": -2.4, "vCPU_hours": 0.044, "longest_run": "Our DFT code, LDA relaxation (6 atoms, 224 k-points, 6 steps): 8 s on 4 vCPUs (Intel Xeon)"}], "GGAs": [{"method": "AM05", "program": "VASP 6.6.1", "values": {"volume": 14.18, "a": 5.097, "b": 5.858, "c": 2.85}, "minus_measured": {"volume": -0.25, "a": -0.02, "b": -0.034, "c": -0.021}, "volume_above_measured_percent": -1.7}, {"method": "BLYP", "program": "our DFT code", "values": {"volume": 15.59, "a": 5.199, "b": 6.016, "c": 2.991}, "minus_measured": {"volume": 1.16, "a": 0.082, "b": 0.124, "c": 0.12}, "volume_above_measured_percent": 8.1, "vCPU_hours": 0.069, "longest_run": "Our DFT code, BLYP relaxation (6 atoms, 216 k-points, 7 steps): 11 s on 4 vCPUs (Intel Xeon)"}, {"method": "PBE", "program": "VASP 6.6.1", "values": {"volume": 14.71, "a": 5.141, "b": 5.921, "c": 2.9}, "minus_measured": {"volume": 0.28, "a": 0.024, "b": 0.029, "c": 0.029}, "volume_above_measured_percent": 2.0}, {"method": "PBE", "program": "our DFT code", "values": {"volume": 14.71, "a": 5.14, "b": 5.921, "c": 2.9}, "minus_measured": {"volume": 0.28, "a": 0.023, "b": 0.029, "c": 0.029}, "volume_above_measured_percent": 2.0, "vCPU_hours": 0.071, "longest_run": "Our DFT code, PBE single point with band energies (6 atoms, 270 k-points, bands at 248 k-points): 10 s on 4 vCPUs (Intel Xeon)"}, {"method": "PBEsol", "program": "our DFT code", "values": {"volume": 14.28, "a": 5.102, "b": 5.869, "c": 2.862}, "minus_measured": {"volume": -0.15, "a": -0.015, "b": -0.023, "c": -0.009}, "volume_above_measured_percent": -1.0, "vCPU_hours": 0.052, "longest_run": "Our DFT code, PBEsol relaxation (6 atoms, 216 k-points, 7 steps): 9 s on 4 vCPUs (Intel Xeon)"}, {"method": "PBEsol", "program": "VASP 6.6.1", "values": {"volume": 14.29, "a": 5.104, "b": 5.869, "c": 2.861}, "minus_measured": {"volume": -0.14, "a": -0.013, "b": -0.023, "c": -0.01}, "volume_above_measured_percent": -1.0}, {"method": "revPBE", "program": "our DFT code", "values": {"volume": 14.86, "a": 5.155, "b": 5.941, "c": 2.912}, "minus_measured": {"volume": 0.43, "a": 0.038, "b": 0.049, "c": 0.041}, "volume_above_measured_percent": 3.0, "vCPU_hours": 0.052, "longest_run": "Our DFT code, revPBE single point with band energies (6 atoms, 270 k-points, bands at 248 k-points): 9 s on 4 vCPUs (Intel Xeon)"}, {"method": "RPBE", "program": "our DFT code", "values": {"volume": 14.92, "a": 5.161, "b": 5.948, "c": 2.916}, "minus_measured": {"volume": 0.49, "a": 0.044, "b": 0.056, "c": 0.045}, "volume_above_measured_percent": 3.4, "vCPU_hours": 0.056, "longest_run": "Our DFT code, RPBE single point with band energies (6 atoms, 270 k-points, bands at 248 k-points): 10 s on 4 vCPUs (Intel Xeon)"}], "GGAs with dispersion forces": [{"method": "BEEF-vdW", "program": "VASP 6.6.1", "values": {"volume": 14.79, "a": 5.147, "b": 5.936, "c": 2.905}, "minus_measured": {"volume": 0.36, "a": 0.03, "b": 0.044, "c": 0.034}, "volume_above_measured_percent": 2.5}, {"method": "optB86b-vdW", "program": "VASP 6.6.1", "values": {"volume": 14.61, "a": 5.133, "b": 5.909, "c": 2.889}, "minus_measured": {"volume": 0.18, "a": 0.016, "b": 0.017, "c": 0.018}, "volume_above_measured_percent": 1.3}, {"method": "optB88-vdW", "program": "VASP 6.6.1", "values": {"volume": 14.91, "a": 5.154, "b": 5.943, "c": 2.921}, "minus_measured": {"volume": 0.48, "a": 0.037, "b": 0.051, "c": 0.05}, "volume_above_measured_percent": 3.4}, {"method": "PBE+D3", "program": "our DFT code", "values": {"volume": 14.28, "a": 5.101, "b": 5.871, "c": 2.861}, "minus_measured": {"volume": -0.15, "a": -0.016, "b": -0.021, "c": -0.01}, "volume_above_measured_percent": -1.0, "vCPU_hours": 0.05, "longest_run": "Our DFT code, PBE+D3 single point with band energies (6 atoms, 270 k-points, bands at 258 k-points): 10 s on 4 vCPUs (Intel Xeon)"}, {"method": "rev-vdW-DF2", "program": "VASP 6.6.1", "values": {"volume": 14.63, "a": 5.134, "b": 5.911, "c": 2.892}, "minus_measured": {"volume": 0.2, "a": 0.017, "b": 0.019, "c": 0.021}, "volume_above_measured_percent": 1.4}, {"method": "revPBE+D3", "program": "our DFT code", "values": {"volume": 14.01, "a": 5.08, "b": 5.84, "c": 2.834}, "minus_measured": {"volume": -0.42, "a": -0.037, "b": -0.052, "c": -0.037}, "volume_above_measured_percent": -2.9, "vCPU_hours": 0.047, "longest_run": "Our DFT code, revPBE+D3 relaxation (6 atoms, 216 k-points, 6 steps): 9 s on 4 vCPUs (Intel Xeon)"}, {"method": "rVV10", "program": "VASP 6.6.1", "values": {"volume": 15.2, "a": 5.181, "b": 5.981, "c": 2.943}, "minus_measured": {"volume": 0.77, "a": 0.064, "b": 0.089, "c": 0.072}, "volume_above_measured_percent": 5.4}, {"method": "vdW-DF-cx", "program": "VASP 6.6.1", "values": {"volume": 14.43, "a": 5.12, "b": 5.889, "c": 2.873}, "minus_measured": {"volume": 0.0, "a": 0.003, "b": -0.003, "c": 0.002}, "volume_above_measured_percent": 0.1}, {"method": "vdW-DF2", "program": "VASP 6.6.1", "values": {"volume": 16.12, "a": 5.245, "b": 6.085, "c": 3.03}, "minus_measured": {"volume": 1.69, "a": 0.128, "b": 0.193, "c": 0.159}, "volume_above_measured_percent": 11.7}, {"method": "vdW-DF3-opt2", "program": "VASP 6.6.1", "values": {"volume": 14.59, "a": 5.131, "b": 5.907, "c": 2.889}, "minus_measured": {"volume": 0.16, "a": 0.014, "b": 0.015, "c": 0.018}, "volume_above_measured_percent": 1.2}], "meta-GGAs": [{"method": "LAK", "program": "VASP 6.6.1", "values": {"volume": 14.95, "a": 5.143, "b": 5.961, "c": 2.925}, "minus_measured": {"volume": 0.52, "a": 0.026, "b": 0.069, "c": 0.054}, "volume_above_measured_percent": 3.6}, {"method": "MS2", "program": "VASP 6.6.1", "values": {"volume": 14.46, "a": 5.109, "b": 5.915, "c": 2.87}, "minus_measured": {"volume": 0.03, "a": -0.008, "b": 0.023, "c": -0.001}, "volume_above_measured_percent": 0.2}, {"method": "OFR2", "program": "VASP 6.6.1", "values": {"volume": 14.5, "a": 5.114, "b": 5.892, "c": 2.887}, "minus_measured": {"volume": 0.07, "a": -0.003, "b": 0.0, "c": 0.016}, "volume_above_measured_percent": 0.5}, {"method": "revTPSS", "program": "VASP 6.6.1", "values": {"volume": 14.33, "a": 5.112, "b": 5.891, "c": 2.856}, "minus_measured": {"volume": -0.1, "a": -0.005, "b": -0.001, "c": -0.015}, "volume_above_measured_percent": -0.6}, {"method": "r²SCAN", "program": "our DFT code", "values": {"volume": 14.58, "a": 5.116, "b": 5.902, "c": 2.896}, "minus_measured": {"volume": 0.15, "a": -0.001, "b": 0.01, "c": 0.025}, "volume_above_measured_percent": 1.0, "vCPU_hours": 0.061, "longest_run": "Our DFT code, r²SCAN relaxation (6 atoms, 216 k-points, 6 steps): 11 s on 4 vCPUs (Intel Xeon)"}, {"method": "r²SCAN", "program": "VASP 6.6.1", "values": {"volume": 14.57, "a": 5.115, "b": 5.901, "c": 2.896}, "minus_measured": {"volume": 0.14, "a": -0.002, "b": 0.009, "c": 0.025}, "volume_above_measured_percent": 1.0}, {"method": "r²SCAN", "program": "ABINIT 10.8.3", "values": {"volume": 14.63, "a": 5.123, "b": 5.91, "c": 2.9}, "minus_measured": {"volume": 0.2, "a": 0.006, "b": 0.018, "c": 0.029}, "volume_above_measured_percent": 1.4}, {"method": "r²SCAN+D3", "program": "our DFT code", "values": {"volume": 14.38, "a": 5.099, "b": 5.879, "c": 2.878}, "minus_measured": {"volume": -0.05, "a": -0.018, "b": -0.013, "c": 0.007}, "volume_above_measured_percent": -0.3, "vCPU_hours": 0.063, "longest_run": "Our DFT code, r²SCAN+D3 relaxation (6 atoms, 216 k-points, 6 steps): 10 s on 4 vCPUs (Intel Xeon)"}, {"method": "r²SCAN+D4", "program": "our DFT code", "values": {"volume": 14.45, "a": 5.104, "b": 5.888, "c": 2.885}, "minus_measured": {"volume": 0.02, "a": -0.013, "b": -0.004, "c": 0.014}, "volume_above_measured_percent": 0.2, "vCPU_hours": 0.064, "longest_run": "Our DFT code, r²SCAN+D4 relaxation (6 atoms, 216 k-points, 6 steps): 11 s on 4 vCPUs (Intel Xeon)"}, {"method": "r²SCAN+rVV10", "program": "our DFT code", "values": {"volume": 14.49, "a": 5.11, "b": 5.892, "c": 2.887}, "minus_measured": {"volume": 0.06, "a": -0.007, "b": 0.0, "c": 0.016}, "volume_above_measured_percent": 0.4, "vCPU_hours": 0.076, "longest_run": "Our DFT code, r²SCAN+rVV10 relaxation (6 atoms, 216 k-points, 7 steps): 12 s on 4 vCPUs (Intel Xeon)"}, {"method": "r²SCAN-L", "program": "VASP 6.6.1", "values": {"volume": 14.77, "a": 5.131, "b": 5.925, "c": 2.915}, "minus_measured": {"volume": 0.34, "a": 0.014, "b": 0.033, "c": 0.044}, "volume_above_measured_percent": 2.4}, {"method": "SCAN", "program": "VASP 6.6.1", "values": {"volume": 14.42, "a": 5.095, "b": 5.882, "c": 2.886}, "minus_measured": {"volume": -0.01, "a": -0.022, "b": -0.01, "c": 0.015}, "volume_above_measured_percent": -0.1}], "hybrid functionals": [{"method": "B3LYP", "program": "our DFT code", "values": {"volume": 15.01, "a": 5.144, "b": 5.962, "c": 2.936}, "minus_measured": {"volume": 0.58, "a": 0.027, "b": 0.07, "c": 0.065}, "volume_above_measured_percent": 4.0, "vCPU_hours": 0.59, "longest_run": "Our DFT code, B3LYP single point (6 atoms, 108 k-points, spin-polarised): 40 s on 16 vCPUs (Intel Xeon)"}, {"method": "HSE06", "program": "our DFT code", "values": {"volume": 14.27, "a": 5.092, "b": 5.878, "c": 2.86}, "minus_measured": {"volume": -0.16, "a": -0.025, "b": -0.014, "c": -0.011}, "volume_above_measured_percent": -1.1, "vCPU_hours": 0.53, "longest_run": "Our DFT code, HSE06 single point (6 atoms, 108 k-points, spin-polarised): 33 s on 16 vCPUs (Intel Xeon)"}, {"method": "HSE06", "program": "VASP 6.6.1", "values": {"volume": 14.25, "a": 5.087, "b": 5.875, "c": 2.86}, "minus_measured": {"volume": -0.18, "a": -0.03, "b": -0.017, "c": -0.011}, "volume_above_measured_percent": -1.2}, {"method": "HSE06+D3", "program": "our DFT code", "values": {"volume": 13.81, "a": 5.05, "b": 5.822, "c": 2.818}, "minus_measured": {"volume": -0.62, "a": -0.067, "b": -0.07, "c": -0.053}, "volume_above_measured_percent": -4.3, "vCPU_hours": 0.49, "longest_run": "Our DFT code, HSE06+D3 single point (6 atoms, 108 k-points, spin-polarised): 38 s on 16 vCPUs (Intel Xeon)"}, {"method": "HSEsol", "program": "our DFT code", "values": {"volume": 14.03, "a": 5.07, "b": 5.846, "c": 2.84}, "minus_measured": {"volume": -0.4, "a": -0.047, "b": -0.046, "c": -0.031}, "volume_above_measured_percent": -2.8, "vCPU_hours": 1.4, "longest_run": "Our DFT code, HSEsol relaxation (6 atoms, 108 k-points, 7 steps): 83 s on 16 vCPUs (Intel Xeon)"}, {"method": "PBE0", "program": "our DFT code", "values": {"volume": 14.26, "a": 5.091, "b": 5.878, "c": 2.859}, "minus_measured": {"volume": -0.17, "a": -0.026, "b": -0.014, "c": -0.012}, "volume_above_measured_percent": -1.1, "vCPU_hours": 0.79, "longest_run": "Our DFT code, PBE0 single point with band energies (6 atoms, 250 k-points, bands at 7 k-points): 48 s on 16 vCPUs (Intel Xeon)"}, {"method": "r²SCAN0", "program": "our DFT code", "values": {"volume": 14.21, "a": 5.08, "b": 5.868, "c": 2.86}, "minus_measured": {"volume": -0.22, "a": -0.037, "b": -0.024, "c": -0.011}, "volume_above_measured_percent": -1.5, "vCPU_hours": 0.64, "longest_run": "Our DFT code, r²SCAN0 single point (6 atoms, 108 k-points, spin-polarised): 35 s on 16 vCPUs (Intel Xeon)"}, {"method": "r²SCANh", "program": "our DFT code", "values": {"volume": 14.42, "a": 5.101, "b": 5.888, "c": 2.88}, "minus_measured": {"volume": -0.01, "a": -0.016, "b": -0.004, "c": 0.009}, "volume_above_measured_percent": -0.1, "vCPU_hours": 0.7, "longest_run": "Our DFT code, r²SCANh single point (6 atoms, 108 k-points, spin-polarised): 44 s on 16 vCPUs (Intel Xeon)"}]}}